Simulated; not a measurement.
{"formula": "NbBr5", "space_group": "P-1", "property": "cell", "units": {"volume": "Å³ per atom", "a": "Å", "b": "Å", "c": "Å", "α": "degrees", "β": "degrees", "γ": "degrees"}, "notes": ["The measured volume is a single paper's, mostly at room temperature, and other papers' can differ from it by 1 or 2%.", "A calculated cell leaves out zero-point and thermal expansion, unless its method names them.", "The starting structure is a measured one from the Crystallography Open Database, with 12 atoms in the primitive cell.", "The measured cell has been carried to the calculated one's setting, which needn't be its paper's.", "A method without structure_from relaxed the crystal itself. Its time sums all of its runs on this crystal, with any search of magnetic orders. A method with structure_from starts from that ground state, whose runs its time leaves out, and so does one with relaxed_again_from, which then relaxes the crystal by its own method. Runs on elements and free atoms, which many crystals share, are mostly left out too. Machines differ, so like runs' times can differ severalfold. K-points are counted before symmetry."], "caution": "Some of these results are doubtful; see the notes after them.", "measured": [{"quantity": "volume", "value": 30.28, "conditions": "at 215 K", "source": "Tragl and Meyer, Zeitschrift für Kristallographie - New Crystal Structures 222, 161, 2007; COD 8102968"}, {"quantity": "a", "value": 6.461, "conditions": "at 215 K", "source": "Tragl and Meyer, Zeitschrift für Kristallographie - New Crystal Structures 222, 161, 2007; COD 8102968"}, {"quantity": "b", "value": 7.031, "conditions": "at 215 K", "source": "Tragl and Meyer, Zeitschrift für Kristallographie - New Crystal Structures 222, 161, 2007; COD 8102968"}, {"quantity": "c", "value": 9.584, "conditions": "at 215 K", "source": "Tragl and Meyer, Zeitschrift für Kristallographie - New Crystal Structures 222, 161, 2007; COD 8102968"}, {"quantity": "α", "value": 108.84, "conditions": "at 215 K", "source": "Tragl and Meyer, Zeitschrift für Kristallographie - New Crystal Structures 222, 161, 2007; COD 8102968"}, {"quantity": "β", "value": 90.89, "conditions": "at 215 K", "source": "Tragl and Meyer, Zeitschrift für Kristallographie - New Crystal Structures 222, 161, 2007; COD 8102968"}, {"quantity": "γ", "value": 116.16, "conditions": "at 215 K", "source": "Tragl and Meyer, Zeitschrift für Kristallographie - New Crystal Structures 222, 161, 2007; COD 8102968"}], "calculated": {"the local density approximation": [{"method": "LDA", "program": "our DFT code", "values": {"volume": 27.9, "a": 6.301, "b": 6.837, "c": 9.319, "α": 108.7, "β": 90.74, "γ": 116.42}, "minus_measured": {"volume": -2.38, "a": -0.16, "b": -0.194, "c": -0.265, "α": -0.14, "β": -0.15, "γ": 0.26}, "volume_above_measured_percent": -7.9, "vCPU_hours": 0.2, "longest_run": "Our DFT code, LDA relaxation (12 atoms, 32 k-points, 8 steps): 19 s on 16 vCPUs (AMD EPYC)"}], "GGAs": [{"method": "AM05", "program": "VASP 6.6.1", "caution": "Some of these results are doubtful; see the notes after them.", "values": {"volume": 115.23}, "minus_measured": {"volume": 84.95}, "volume_above_measured_percent": 280.5}, {"method": "BLYP", "program": "our DFT code", "caution": "Some of these results are doubtful; see the notes after them.", "values": {"volume": 149.24}, "minus_measured": {"volume": 118.96}, "volume_above_measured_percent": 392.8, "vCPU_hours": 0.38, "longest_run": "Our DFT code, BLYP relaxation (12 atoms, 24 k-points, 26 steps): 3.0 min on 4 vCPUs (AMD EPYC)"}, {"method": "PBE", "program": "VASP 6.6.1", "caution": "Some of these results are doubtful; see the notes after them.", "values": {"volume": 40.82, "a": 7.325, "b": 7.863, "c": 10.278, "α": 109.75, "β": 90.41, "γ": 116.48}, "minus_measured": {"volume": 10.54, "a": 0.864, "b": 0.832, "c": 0.694, "α": 0.91, "β": -0.48, "γ": 0.32}, "volume_above_measured_percent": 34.8}, {"method": "PBE", "program": "our DFT code", "caution": "Some of these results are doubtful; see the notes after them.", "values": {"volume": 40.93, "a": 7.338, "b": 7.874, "c": 10.275, "α": 109.76, "β": 90.37, "γ": 116.5}, "minus_measured": {"volume": 10.65, "a": 0.877, "b": 0.843, "c": 0.691, "α": 0.92, "β": -0.52, "γ": 0.34}, "volume_above_measured_percent": 35.2, "vCPU_hours": 0.18, "longest_run": "Our DFT code, PBE relaxation (12 atoms, 24 k-points, 13 steps): 38 s on 4 vCPUs (AMD EPYC)"}, {"method": "PBEsol", "program": "our DFT code", "values": {"volume": 31.66, "a": 6.614, "b": 7.138, "c": 9.644, "α": 108.98, "β": 90.86, "γ": 116.08}, "minus_measured": {"volume": 1.38, "a": 0.153, "b": 0.107, "c": 0.06, "α": 0.14, "β": -0.03, "γ": -0.08}, "volume_above_measured_percent": 4.5, "vCPU_hours": 0.12, "longest_run": "Our DFT code, PBEsol relaxation (12 atoms, 24 k-points, 9 steps): 21 s on 4 vCPUs (AMD EPYC)"}, {"method": "PBEsol", "program": "VASP 6.6.1", "values": {"volume": 31.6, "a": 6.612, "b": 7.141, "c": 9.636, "α": 108.99, "β": 90.81, "γ": 116.21}, "minus_measured": {"volume": 1.32, "a": 0.151, "b": 0.11, "c": 0.052, "α": 0.15, "β": -0.08, "γ": 0.05}, "volume_above_measured_percent": 4.4}, {"method": "revPBE", "program": "our DFT code", "caution": "Some of these results are doubtful; see the notes after them.", "values": {"volume": 65.46}, "minus_measured": {"volume": 35.18}, "volume_above_measured_percent": 116.2, "vCPU_hours": 0.32, "longest_run": "Our DFT code, revPBE relaxation (12 atoms, 24 k-points, 24 steps): 98 s on 4 vCPUs (AMD EPYC)"}, {"method": "RPBE", "program": "our DFT code", "caution": "Some of these results are doubtful; see the notes after them.", "values": {"volume": 52.66, "a": 7.996, "b": 9.012, "c": 11.107, "α": 112.64, "β": 83.37, "γ": 120.69}, "minus_measured": {"volume": 22.38, "a": 1.535, "b": 1.981, "c": 1.523, "α": 3.8, "β": -7.52, "γ": 4.53}, "volume_above_measured_percent": 73.9, "vCPU_hours": 0.2, "longest_run": "Our DFT code, RPBE relaxation (12 atoms, 24 k-points, 22 steps): 76 s on 4 vCPUs (AMD EPYC)"}], "GGAs with dispersion forces": [{"method": "BEEF-vdW", "program": "VASP 6.6.1", "values": {"volume": 36.66, "a": 6.925, "b": 7.523, "c": 10.161, "α": 109.34, "β": 91.16, "γ": 116.07}, "minus_measured": {"volume": 6.38, "a": 0.464, "b": 0.492, "c": 0.577, "α": 0.5, "β": 0.27, "γ": -0.09}, "volume_above_measured_percent": 21.1}, {"method": "optB86b-vdW", "program": "VASP 6.6.1", "values": {"volume": 30.58, "a": 6.482, "b": 7.064, "c": 9.61, "α": 108.95, "β": 90.88, "γ": 116.16}, "minus_measured": {"volume": 0.3, "a": 0.021, "b": 0.033, "c": 0.026, "α": 0.11, "β": -0.01, "γ": 0.0}, "volume_above_measured_percent": 1.0}, {"method": "optB88-vdW", "program": "VASP 6.6.1", "values": {"volume": 30.98, "a": 6.507, "b": 7.093, "c": 9.658, "α": 108.88, "β": 90.85, "γ": 116.23}, "minus_measured": {"volume": 0.7, "a": 0.046, "b": 0.062, "c": 0.074, "α": 0.04, "β": -0.04, "γ": 0.07}, "volume_above_measured_percent": 2.3}, {"method": "PBE+D3", "program": "our DFT code", "values": {"volume": 30.87, "a": 6.505, "b": 7.086, "c": 9.631, "α": 108.94, "β": 90.92, "γ": 116.08}, "minus_measured": {"volume": 0.59, "a": 0.044, "b": 0.055, "c": 0.047, "α": 0.1, "β": 0.03, "γ": -0.08}, "volume_above_measured_percent": 2.0, "vCPU_hours": 0.15, "longest_run": "Our DFT code, PBE+D3 single point (12 atoms, 24 k-points, spin-polarised): 25 s on 4 vCPUs (AMD EPYC)"}, {"method": "rev-vdW-DF2", "program": "VASP 6.6.1", "values": {"volume": 30.7, "a": 6.493, "b": 7.071, "c": 9.621, "α": 108.92, "β": 90.86, "γ": 116.2}, "minus_measured": {"volume": 0.42, "a": 0.032, "b": 0.04, "c": 0.037, "α": 0.08, "β": -0.03, "γ": 0.04}, "volume_above_measured_percent": 1.4}, {"method": "revPBE+D3", "program": "our DFT code", "values": {"volume": 30.07, "a": 6.428, "b": 7.029, "c": 9.569, "α": 108.98, "β": 90.86, "γ": 116.07}, "minus_measured": {"volume": -0.21, "a": -0.033, "b": -0.002, "c": -0.015, "α": 0.14, "β": -0.03, "γ": -0.09}, "volume_above_measured_percent": -0.7, "vCPU_hours": 0.13, "longest_run": "Our DFT code, revPBE+D3 relaxation (12 atoms, 24 k-points, 8 steps): 19 s on 4 vCPUs (AMD EPYC)"}, {"method": "rVV10", "program": "VASP 6.6.1", "values": {"volume": 30.85, "a": 6.491, "b": 7.073, "c": 9.659, "α": 108.64, "β": 90.82, "γ": 116.32}, "minus_measured": {"volume": 0.57, "a": 0.03, "b": 0.042, "c": 0.075, "α": -0.2, "β": -0.07, "γ": 0.16}, "volume_above_measured_percent": 1.9}, {"method": "vdW-DF-cx", "program": "VASP 6.6.1", "values": {"volume": 30.63, "a": 6.494, "b": 7.071, "c": 9.6, "α": 109.07, "β": 90.87, "γ": 116.11}, "minus_measured": {"volume": 0.35, "a": 0.033, "b": 0.04, "c": 0.016, "α": 0.23, "β": -0.02, "γ": -0.05}, "volume_above_measured_percent": 1.1}, {"method": "vdW-DF2", "program": "VASP 6.6.1", "values": {"volume": 34.09, "a": 6.706, "b": 7.316, "c": 9.986, "α": 108.64, "β": 90.9, "γ": 116.26}, "minus_measured": {"volume": 3.81, "a": 0.245, "b": 0.285, "c": 0.402, "α": -0.2, "β": 0.01, "γ": 0.1}, "volume_above_measured_percent": 12.6}, {"method": "vdW-DF3-opt2", "program": "VASP 6.6.1", "values": {"volume": 30.03, "a": 6.443, "b": 7.019, "c": 9.557, "α": 108.88, "β": 90.82, "γ": 116.27}, "minus_measured": {"volume": -0.25, "a": -0.018, "b": -0.012, "c": -0.027, "α": 0.04, "β": -0.07, "γ": 0.11}, "volume_above_measured_percent": -0.8}], "meta-GGAs": [{"method": "LAK", "program": "VASP 6.6.1", "values": {"volume": 32.26, "a": 6.6, "b": 7.178, "c": 9.789, "α": 108.64, "β": 90.94, "γ": 116.29}, "minus_measured": {"volume": 1.98, "a": 0.139, "b": 0.147, "c": 0.205, "α": -0.2, "β": 0.05, "γ": 0.13}, "volume_above_measured_percent": 6.5}, {"method": "MS2", "program": "VASP 6.6.1", "values": {"volume": 34.84, "a": 6.835, "b": 7.409, "c": 9.936, "α": 109.57, "β": 90.93, "γ": 116.03}, "minus_measured": {"volume": 4.56, "a": 0.374, "b": 0.378, "c": 0.352, "α": 0.73, "β": 0.04, "γ": -0.13}, "volume_above_measured_percent": 15.0}, {"method": "revTPSS", "program": "VASP 6.6.1", "caution": "Some of these results are doubtful; see the notes after them.", "values": {"volume": 51.2, "a": 8.039, "b": 8.571, "c": 10.913, "α": 111.32, "β": 90.54, "γ": 116.35}, "minus_measured": {"volume": 20.92, "a": 1.578, "b": 1.54, "c": 1.329, "α": 2.48, "β": -0.35, "γ": 0.19}, "volume_above_measured_percent": 69.1}, {"method": "r²SCAN", "program": "our DFT code", "values": {"volume": 33.42, "a": 6.711, "b": 7.286, "c": 9.849, "α": 109.19, "β": 90.97, "γ": 116.07}, "minus_measured": {"volume": 3.14, "a": 0.25, "b": 0.255, "c": 0.265, "α": 0.35, "β": 0.08, "γ": -0.09}, "volume_above_measured_percent": 10.4, "vCPU_hours": 0.2, "longest_run": "Our DFT code, r²SCAN single point with band energies (12 atoms, 24 k-points, bands at 30 k-points): 17 s on 4 vCPUs (AMD EPYC)"}, {"method": "r²SCAN", "program": "VASP 6.6.1", "values": {"volume": 33.38, "a": 6.709, "b": 7.283, "c": 9.846, "α": 109.19, "β": 90.94, "γ": 116.11}, "minus_measured": {"volume": 3.1, "a": 0.248, "b": 0.252, "c": 0.262, "α": 0.35, "β": 0.05, "γ": -0.05}, "volume_above_measured_percent": 10.2}, {"method": "r²SCAN", "program": "ABINIT 10.8.3", "values": {"volume": 33.38, "a": 6.71, "b": 7.284, "c": 9.844, "α": 109.19, "β": 90.94, "γ": 116.12}, "minus_measured": {"volume": 3.1, "a": 0.249, "b": 0.253, "c": 0.26, "α": 0.35, "β": 0.05, "γ": -0.04}, "volume_above_measured_percent": 10.2}, {"method": "r²SCAN+D3", "program": "our DFT code", "values": {"volume": 31.14, "a": 6.524, "b": 7.106, "c": 9.663, "α": 108.93, "β": 90.92, "γ": 116.13}, "minus_measured": {"volume": 0.86, "a": 0.063, "b": 0.075, "c": 0.079, "α": 0.09, "β": 0.03, "γ": -0.03}, "volume_above_measured_percent": 2.8, "vCPU_hours": 0.31, "longest_run": "Our DFT code, r²SCAN+D3 relaxation (12 atoms, 120 k-points, 2 steps): 23 s on 16 vCPUs (AMD EPYC)"}, {"method": "r²SCAN+D4", "program": "our DFT code", "values": {"volume": 31.75, "a": 6.575, "b": 7.154, "c": 9.716, "α": 109, "β": 90.94, "γ": 116.12}, "minus_measured": {"volume": 1.47, "a": 0.114, "b": 0.123, "c": 0.132, "α": 0.16, "β": 0.05, "γ": -0.04}, "volume_above_measured_percent": 4.9, "vCPU_hours": 0.24, "longest_run": "Our DFT code, r²SCAN+D4 single point (12 atoms, 24 k-points, spin-polarised): 20 s on 4 vCPUs (AMD EPYC)"}, {"method": "r²SCAN+rVV10", "program": "our DFT code", "values": {"volume": 30.63, "a": 6.485, "b": 7.067, "c": 9.614, "α": 108.93, "β": 90.89, "γ": 116.15}, "minus_measured": {"volume": 0.35, "a": 0.024, "b": 0.036, "c": 0.03, "α": 0.09, "β": 0.0, "γ": -0.01}, "volume_above_measured_percent": 1.1, "vCPU_hours": 0.22, "longest_run": "Our DFT code, r²SCAN+rVV10 relaxation (12 atoms, 24 k-points, 7 steps): 11 s on 16 vCPUs (AMD EPYC)"}, {"method": "r²SCAN-L", "program": "VASP 6.6.1", "values": {"volume": 32.97, "a": 6.681, "b": 7.258, "c": 9.808, "α": 109.21, "β": 90.91, "γ": 116.21}, "minus_measured": {"volume": 2.69, "a": 0.22, "b": 0.227, "c": 0.224, "α": 0.37, "β": 0.02, "γ": 0.05}, "volume_above_measured_percent": 8.9}, {"method": "SCAN", "program": "VASP 6.6.1", "values": {"volume": 32.46, "a": 6.637, "b": 7.205, "c": 9.776, "α": 109.07, "β": 90.86, "γ": 116.16}, "minus_measured": {"volume": 2.18, "a": 0.176, "b": 0.174, "c": 0.192, "α": 0.23, "β": -0.03, "γ": 0.0}, "volume_above_measured_percent": 7.2}], "hybrid functionals": [{"method": "B3LYP", "program": "our DFT code", "caution": "Some of these results are doubtful; see the notes after them.", "values": {"volume": 121.74}, "minus_measured": {"volume": 91.46}, "volume_above_measured_percent": 302.0, "vCPU_hours": 1.9, "longest_run": "Our DFT code, B3LYP relaxation (12 atoms, 18 k-points, 21 steps): 4.6 min on 16 vCPUs (AMD EPYC)"}, {"method": "HSE06", "program": "our DFT code", "caution": "Some of these results are doubtful; see the notes after them.", "values": {"volume": 39.83, "a": 7.252, "b": 7.815, "c": 10.201, "α": 110.03, "β": 90.46, "γ": 116.33}, "minus_measured": {"volume": 9.55, "a": 0.791, "b": 0.784, "c": 0.617, "α": 1.19, "β": -0.43, "γ": 0.17}, "volume_above_measured_percent": 31.5, "vCPU_hours": 0.9, "longest_run": "Our DFT code, HSE06 relaxation (12 atoms, 18 k-points, 11 steps): 72 s on 16 vCPUs (Intel Xeon)"}, {"method": "HSE06", "program": "VASP 6.6.1", "caution": "Some of these results are doubtful; see the notes after them.", "values": {"volume": 40.97, "a": 7.42, "b": 7.961, "c": 10.215, "α": 110.44, "β": 89.92, "γ": 117.6}, "minus_measured": {"volume": 10.69, "a": 0.959, "b": 0.93, "c": 0.631, "α": 1.6, "β": -0.97, "γ": 1.44}, "volume_above_measured_percent": 35.3}, {"method": "HSE06+D3", "program": "our DFT code", "values": {"volume": 29.83, "a": 6.413, "b": 7.006, "c": 9.537, "α": 108.85, "β": 90.96, "γ": 116.05}, "minus_measured": {"volume": -0.45, "a": -0.048, "b": -0.025, "c": -0.047, "α": 0.01, "β": 0.07, "γ": -0.11}, "volume_above_measured_percent": -1.5, "vCPU_hours": 0.77, "longest_run": "Our DFT code, HSE06+D3 relaxation (12 atoms, 18 k-points, 6 steps): 64 s on 16 vCPUs (AMD EPYC)"}, {"method": "HSEsol", "program": "our DFT code", "values": {"volume": 32.7, "a": 6.686, "b": 7.24, "c": 9.731, "α": 109.16, "β": 90.89, "γ": 116.09}, "minus_measured": {"volume": 2.42, "a": 0.225, "b": 0.209, "c": 0.147, "α": 0.32, "β": 0.0, "γ": -0.07}, "volume_above_measured_percent": 8.0, "vCPU_hours": 5.1, "longest_run": "Our DFT code, HSEsol relaxation (12 atoms, 18 k-points, 7 steps): 16 min on 16 vCPUs (AMD EPYC)"}, {"method": "PBE0", "program": "our DFT code", "caution": "Some of these results are doubtful; see the notes after them.", "values": {"volume": 40.11, "a": 7.269, "b": 7.838, "c": 10.215, "α": 110.08, "β": 90.52, "γ": 116.25}, "minus_measured": {"volume": 9.83, "a": 0.808, "b": 0.807, "c": 0.631, "α": 1.24, "β": -0.37, "γ": 0.09}, "volume_above_measured_percent": 32.4, "vCPU_hours": 1.4, "longest_run": "Our DFT code, PBE0 relaxation (12 atoms, 18 k-points, 11 steps): 3.6 min on 16 vCPUs (Intel Xeon)"}, {"method": "r²SCAN0", "program": "our DFT code", "values": {"volume": 33.58, "a": 6.727, "b": 7.306, "c": 9.849, "α": 109.27, "β": 91.01, "γ": 116.04}, "minus_measured": {"volume": 3.3, "a": 0.266, "b": 0.275, "c": 0.265, "α": 0.43, "β": 0.12, "γ": -0.12}, "volume_above_measured_percent": 10.9, "vCPU_hours": 0.78, "longest_run": "Our DFT code, r²SCAN0 relaxation (12 atoms, 18 k-points, 7 steps): 71 s on 16 vCPUs (Intel Xeon)"}, {"method": "r²SCANh", "program": "our DFT code", "values": {"volume": 33.53, "a": 6.721, "b": 7.298, "c": 9.852, "α": 109.22, "β": 90.97, "γ": 116.08}, "minus_measured": {"volume": 3.25, "a": 0.26, "b": 0.267, "c": 0.268, "α": 0.38, "β": 0.08, "γ": -0.08}, "volume_above_measured_percent": 10.7, "vCPU_hours": 0.57, "longest_run": "Our DFT code, r²SCANh relaxation (12 atoms, 18 k-points, 7 steps): 48 s on 16 vCPUs (Intel Xeon)"}]}, "without_a_value": [{"methods": ["OFR2 in VASP"], "why": "It gave no result. The electrons did not reach self-consistency."}], "notes_on_the_results": {"notes_on_several_methods": [{"methods": ["AM05", "BLYP", "revPBE", "RPBE", "revTPSS", "B3LYP"], "note": "Its relaxation moved far from the starting structure, so its bonding may differ from the real crystal's."}, {"methods": ["AM05", "BLYP", "PBE", "revPBE", "RPBE", "revTPSS", "B3LYP", "HSE06", "PBE0"], "note": "Its layers, chains or molecules are all but unbound in this functional, so its volume probably depends on where the relaxation stopped."}]}}